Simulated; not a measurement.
{"formula": "Cu3CdTi4O12", "space_group": "Im-3", "property": "cell", "units": {"volume": "Å³ per atom", "a": "Å"}, "notes": ["The measured volume is a single paper's, mostly at room temperature, and other papers' can differ from it by 1 or 2%.", "A calculated cell leaves out zero-point and thermal expansion, unless its method names them.", "The starting structure is a measured one from the Crystallography Open Database, with 20 atoms in the primitive cell.", "Each ground state has the lowest of a few collinear magnetic orders, which needn't be the real crystal's.", "A method without structure_from relaxed the crystal itself. Its time sums all of its runs on this crystal, with any search of magnetic orders. A method with structure_from starts from that ground state, whose runs its time leaves out, and so does one with relaxed_again_from, which then relaxes the crystal by its own method. Runs on elements and free atoms, which many crystals share, are mostly left out too. Machines differ, so like runs' times can differ severalfold. K-points are counted before symmetry."], "measured": [{"quantity": "volume", "value": 10.09, "conditions": "at an unlisted temperature", "source": "Izvestiya Akademii Nauk SSSR, Neorganicheskie Materialy 27, 1991, 1991; COD 1536897"}, {"quantity": "a", "value": 7.39, "conditions": "at an unlisted temperature", "source": "Izvestiya Akademii Nauk SSSR, Neorganicheskie Materialy 27, 1991, 1991; COD 1536897"}], "calculated": {"the local density approximation": [{"method": "LDA", "program": "dft", "values": {"volume": 9.68, "a": 7.289}, "minus_measured": {"volume": -0.41, "a": -0.101}, "volume_above_measured_percent": -4.0, "magnetic_order": "antiferromagnetic", "vCPU_hours": 0.66, "longest_run": "LDA single point (40 atoms, 54 k-points, spin-polarised, light settings): 36 s on 4 vCPUs (Intel Xeon)"}], "GGAs": [{"method": "BLYP", "program": "dft", "values": {"volume": 10.66, "a": 7.527}, "minus_measured": {"volume": 0.57, "a": 0.137}, "volume_above_measured_percent": 5.6, "magnetic_order": "antiferromagnetic", "vCPU_hours": 0.79, "longest_run": "BLYP single point (40 atoms, 54 k-points, spin-polarised, light settings): 38 s on 4 vCPUs (Intel Xeon)"}, {"method": "PBE", "program": "dft", "values": {"volume": 10.35, "a": 7.453}, "minus_measured": {"volume": 0.26, "a": 0.063}, "volume_above_measured_percent": 2.6, "magnetic_order": "antiferromagnetic", "vCPU_hours": 1.3, "longest_run": "PBE single point with band energies (40 atoms, 256 k-points, bands at 34 k-points, spin-polarised): 1.8 min on 16 vCPUs (Intel Xeon)"}, {"method": "PBEsol", "program": "dft", "values": {"volume": 9.98, "a": 7.363}, "minus_measured": {"volume": -0.11, "a": -0.027}, "volume_above_measured_percent": -1.1, "magnetic_order": "antiferromagnetic", "vCPU_hours": 0.91, "longest_run": "PBEsol single point with band energies (40 atoms, 256 k-points, bands at 7 k-points, spin-polarised): 40 s on 16 vCPUs (AMD EPYC)"}, {"method": "revPBE", "program": "dft", "values": {"volume": 10.55, "a": 7.501}, "minus_measured": {"volume": 0.46, "a": 0.111}, "volume_above_measured_percent": 4.6, "magnetic_order": "antiferromagnetic", "vCPU_hours": 0.61, "longest_run": "revPBE single point (40 atoms, 32 k-points, spin-polarised, light settings): 65 s on 4 vCPUs (Intel Xeon)"}, {"method": "RPBE", "program": "dft", "values": {"volume": 10.63, "a": 7.519}, "minus_measured": {"volume": 0.54, "a": 0.129}, "volume_above_measured_percent": 5.3, "magnetic_order": "antiferromagnetic", "vCPU_hours": 0.76, "longest_run": "RPBE single point (40 atoms, 32 k-points, spin-polarised, light settings): 57 s on 4 vCPUs (Intel Xeon)"}], "GGAs with dispersion forces": [{"method": "PBE+D3", "program": "dft", "values": {"volume": 10.14, "a": 7.403}, "minus_measured": {"volume": 0.05, "a": 0.013}, "volume_above_measured_percent": 0.5, "magnetic_order": "antiferromagnetic", "vCPU_hours": 1.0, "longest_run": "PBE+D3 single point with band energies (40 atoms, 256 k-points, bands at 32 k-points, spin-polarised): 78 s on 16 vCPUs (Intel Xeon)"}, {"method": "revPBE+D3", "program": "dft", "values": {"volume": 10.14, "a": 7.402}, "minus_measured": {"volume": 0.05, "a": 0.012}, "volume_above_measured_percent": 0.5, "magnetic_order": "antiferromagnetic", "vCPU_hours": 0.65, "longest_run": "revPBE+D3 single point (40 atoms, 32 k-points, spin-polarised, light settings): 50 s on 4 vCPUs (Intel Xeon)"}], "meta-GGAs": [{"method": "r²SCAN", "program": "dft", "values": {"volume": 10.07, "a": 7.384}, "minus_measured": {"volume": -0.02, "a": -0.006}, "volume_above_measured_percent": -0.2, "magnetic_order": "antiferromagnetic", "vCPU_hours": 0.56, "longest_run": "r²SCAN single point (40 atoms, 32 k-points, spin-polarised, light settings): 40 s on 4 vCPUs (Intel Xeon)"}, {"method": "r²SCAN+D3", "program": "dft", "values": {"volume": 9.98, "a": 7.362}, "minus_measured": {"volume": -0.11, "a": -0.028}, "volume_above_measured_percent": -1.1, "magnetic_order": "antiferromagnetic", "vCPU_hours": 0.47, "longest_run": "r²SCAN+D3 single point (20 atoms, 6×6×6 k-mesh, spin-polarised): 34 s on 4 vCPUs (Intel Xeon)"}, {"method": "r²SCAN+D4", "program": "dft", "values": {"volume": 10.0, "a": 7.367}, "minus_measured": {"volume": -0.09, "a": -0.023}, "volume_above_measured_percent": -0.9, "magnetic_order": "antiferromagnetic", "vCPU_hours": 0.49, "longest_run": "r²SCAN+D4 single point (40 atoms, 32 k-points, spin-polarised, light settings): 35 s on 4 vCPUs (Intel Xeon)"}, {"method": "r²SCAN+rVV10", "program": "dft", "values": {"volume": 9.99, "a": 7.367}, "minus_measured": {"volume": -0.1, "a": -0.023}, "volume_above_measured_percent": -0.9, "magnetic_order": "antiferromagnetic", "vCPU_hours": 0.54, "longest_run": "r²SCAN+rVV10 single point with band energies (40 atoms, 108 k-points, bands at 10 k-points, spin-polarised): 33 s on 16 vCPUs (AMD EPYC)"}], "functionals with a Hubbard U": [{"method": "r²SCAN+U", "program": "dft", "values": {"volume": 10.12, "a": 7.397}, "minus_measured": {"volume": 0.03, "a": 0.007}, "volume_above_measured_percent": 0.3, "magnetic_order": "antiferromagnetic", "vCPU_hours": 0.8, "longest_run": "r²SCAN+U single point with band energies (40 atoms, 108 k-points, bands at 17 k-points, spin-polarised): 58 s on 16 vCPUs (Intel Xeon)"}], "hybrid functionals": [{"method": "B3LYP", "program": "dft", "values": {"volume": 10.28, "a": 7.437}, "minus_measured": {"volume": 0.19, "a": 0.047}, "volume_above_measured_percent": 1.9, "magnetic_order": "antiferromagnetic", "vCPU_hours": 6.3, "longest_run": "B3LYP relaxation (40 atoms, 16 k-points, spin-polarised, 5 steps): 3.2 min on 32 vCPUs (AMD EPYC)"}, {"method": "HSE06", "program": "dft", "values": {"volume": 10.02, "a": 7.372}, "minus_measured": {"volume": -0.07, "a": -0.018}, "volume_above_measured_percent": -0.7, "magnetic_order": "antiferromagnetic", "vCPU_hours": 5.7, "longest_run": "HSE06 single point (40 atoms, 16 k-points, spin-polarised): 2.3 min on 32 vCPUs (AMD EPYC)"}, {"method": "HSE06+D3", "program": "dft", "values": {"volume": 9.8, "a": 7.318}, "minus_measured": {"volume": -0.29, "a": -0.072}, "volume_above_measured_percent": -2.9, "magnetic_order": "antiferromagnetic", "vCPU_hours": 6.0, "longest_run": "HSE06+D3 relaxation (40 atoms, 16 k-points, spin-polarised, 5 steps): 3.5 min on 32 vCPUs (Intel Xeon)"}, {"method": "HSEsol", "program": "dft", "values": {"volume": 9.78, "a": 7.312}, "minus_measured": {"volume": -0.31, "a": -0.078}, "volume_above_measured_percent": -3.1, "magnetic_order": "antiferromagnetic", "vCPU_hours": 10.0, "longest_run": "HSEsol relaxation (40 atoms, 16 k-points, spin-polarised, 4 steps): 4.5 min on 32 vCPUs (AMD EPYC)"}, {"method": "PBE0", "program": "dft", "values": {"volume": 10.01, "a": 7.37}, "minus_measured": {"volume": -0.08, "a": -0.02}, "volume_above_measured_percent": -0.8, "magnetic_order": "antiferromagnetic", "vCPU_hours": 6.7, "longest_run": "PBE0 relaxation (40 atoms, 16 k-points, spin-polarised, 5 steps): 4.8 min on 32 vCPUs (Intel Xeon)"}, {"method": "r²SCAN0", "program": "dft", "values": {"volume": 9.88, "a": 7.338}, "minus_measured": {"volume": -0.21, "a": -0.052}, "volume_above_measured_percent": -2.1, "magnetic_order": "antiferromagnetic", "vCPU_hours": 6.0, "longest_run": "r²SCAN0 single point (40 atoms, 16 k-points, spin-polarised): 4.3 min on 32 vCPUs (Intel Xeon)"}, {"method": "r²SCANh", "program": "dft", "values": {"volume": 9.98, "a": 7.364}, "minus_measured": {"volume": -0.11, "a": -0.026}, "volume_above_measured_percent": -1.1, "magnetic_order": "antiferromagnetic", "vCPU_hours": 5.7, "longest_run": "r²SCANh single point (40 atoms, 16 k-points, spin-polarised): 3.5 min on 32 vCPUs (Intel Xeon)"}]}, "notes_on_the_results": {"notes": ["The ground states with a U are in r²SCAN+U (U = 3 eV on Cu and 1.4 eV on Ti)."]}}